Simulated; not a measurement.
{"formula": "DyFeO3", "space_group": "Pnma", "property": "cell", "units": {"volume": "Å³ per atom", "a": "Å", "b": "Å", "c": "Å"}, "notes": ["The measured volume is a single paper's, mostly at room temperature, and other papers' can differ from it by 1 or 2%.", "A calculated cell leaves out zero-point and thermal expansion, unless its method names them.", "The starting structure is a measured one from the Crystallography Open Database, with 20 atoms in the primitive cell.", "Our PAW files hold the 4f electrons of Dy in the core, as those of a trivalent ion, so its 4f moments and levels are left out unless a method treats that shell by name.", "The ground states with a U are in r²SCAN+U (U = 2.5 eV on Fe) and PBE+U (U = 3.5 eV on Fe).", "Each ground state has the lowest of a few collinear magnetic orders, which needn't be the real crystal's.", "A method without structure_from relaxed the crystal itself. Its time sums all of its runs on this crystal, with any search of magnetic orders. A method with structure_from starts from that ground state, whose runs its time leaves out, and so does one with relaxed_again_from, which then relaxes the crystal by its own method. Runs on elements and free atoms, which many crystals share, are mostly left out too. Machines differ, so like runs' times can differ severalfold. K-points are counted before symmetry."], "measured": [{"quantity": "volume", "value": 11.31, "conditions": "at 293 K", "source": "Streltsov and Ishizawa, Acta Crystallographica B, 1999; COD 2003125"}, {"quantity": "a", "value": 5.596, "conditions": "at 293 K", "source": "Streltsov and Ishizawa, Acta Crystallographica B, 1999; COD 2003125"}, {"quantity": "b", "value": 7.629, "conditions": "at 293 K", "source": "Streltsov and Ishizawa, Acta Crystallographica B, 1999; COD 2003125"}, {"quantity": "c", "value": 5.301, "conditions": "at 293 K", "source": "Streltsov and Ishizawa, Acta Crystallographica B, 1999; COD 2003125"}], "calculated": {"the local density approximation": [{"method": "LDA", "program": "dft", "notes": ["The ground state's runs didn't search the filling of the open d or f shell, so a state of lower energy, perhaps with a gap, may have been missed."], "values": {"volume": 9.77, "a": 5.435, "b": 7.216, "c": 4.985}, "minus_measured": {"volume": -1.54, "a": -0.161, "b": -0.413, "c": -0.316}, "volume_above_measured_percent": -13.6, "magnetic_order": "ferromagnetic", "vCPU_hours": 15, "longest_run": "LDA single point (80 atoms, 128 k-points, spin-polarised): 14 min on 16 vCPUs (Intel Xeon)"}], "GGAs": [{"method": "BLYP", "program": "dft", "values": {"volume": 11.81, "a": 5.713, "b": 7.733, "c": 5.344}, "minus_measured": {"volume": 0.5, "a": 0.117, "b": 0.104, "c": 0.043}, "volume_above_measured_percent": 4.3, "magnetic_order": "antiferromagnetic", "vCPU_hours": 12, "longest_run": "BLYP relaxation (40 atoms, 80 k-points, spin-polarised, 12 steps): 18 min on 16 vCPUs (Intel Xeon)"}, {"method": "PBE", "program": "dft", "values": {"volume": 11.41, "a": 5.658, "b": 7.636, "c": 5.282}, "minus_measured": {"volume": 0.1, "a": 0.062, "b": 0.007, "c": -0.019}, "volume_above_measured_percent": 0.9, "magnetic_order": "antiferromagnetic", "vCPU_hours": 6.1, "longest_run": "PBE single point (40 atoms, 48 k-points, spin-polarised, light settings): 5.0 min on 16 vCPUs (Intel Xeon)"}, {"method": "PBEsol", "program": "dft", "values": {"volume": 10.93, "a": 5.605, "b": 7.5, "c": 5.201}, "minus_measured": {"volume": -0.38, "a": 0.009, "b": -0.129, "c": -0.1}, "volume_above_measured_percent": -3.4, "magnetic_order": "antiferromagnetic", "vCPU_hours": 30, "longest_run": "PBEsol relaxation (80 atoms, 48 k-points, spin-polarised, 10 steps): 28 min on 16 vCPUs (Intel Xeon)"}, {"method": "revPBE", "program": "dft", "values": {"volume": 11.67, "a": 5.684, "b": 7.714, "c": 5.322}, "minus_measured": {"volume": 0.36, "a": 0.088, "b": 0.085, "c": 0.021}, "volume_above_measured_percent": 3.1, "magnetic_order": "antiferromagnetic", "vCPU_hours": 6.7, "longest_run": "revPBE relaxation (20 atoms, 180 k-points, spin-polarised, 12 steps): 3.4 min on 16 vCPUs (Intel Xeon)"}, {"method": "RPBE", "program": "dft", "values": {"volume": 11.76, "a": 5.694, "b": 7.743, "c": 5.337}, "minus_measured": {"volume": 0.45, "a": 0.098, "b": 0.114, "c": 0.036}, "volume_above_measured_percent": 4.0, "magnetic_order": "antiferromagnetic", "vCPU_hours": 6.4, "longest_run": "RPBE relaxation (20 atoms, 180 k-points, spin-polarised, 17 steps): 4.8 min on 16 vCPUs (Intel Xeon)"}], "GGAs with dispersion forces": [{"method": "PBE+D3", "program": "dft", "values": {"volume": 11.2, "a": 5.634, "b": 7.576, "c": 5.247}, "minus_measured": {"volume": -0.11, "a": 0.038, "b": -0.053, "c": -0.054}, "volume_above_measured_percent": -1.1, "magnetic_order": "antiferromagnetic", "vCPU_hours": 6.4, "longest_run": "PBE+D3 relaxation (20 atoms, 200 k-points, spin-polarised, 11 steps): 5.1 min on 16 vCPUs (AMD EPYC)"}, {"method": "revPBE+D3", "program": "dft", "values": {"volume": 11.24, "a": 5.635, "b": 7.595, "c": 5.255}, "minus_measured": {"volume": -0.07, "a": 0.039, "b": -0.034, "c": -0.046}, "volume_above_measured_percent": -0.6, "magnetic_order": "antiferromagnetic", "vCPU_hours": 13, "longest_run": "revPBE+D3 relaxation (40 atoms, 100 k-points, spin-polarised, 13 steps): 22 min on 16 vCPUs (Intel Xeon)"}], "meta-GGAs": [{"method": "r²SCAN", "program": "dft", "values": {"volume": 11.17, "a": 5.6, "b": 7.587, "c": 5.256}, "minus_measured": {"volume": -0.14, "a": 0.004, "b": -0.042, "c": -0.045}, "volume_above_measured_percent": -1.3, "magnetic_order": "antiferromagnetic", "vCPU_hours": 2.4, "longest_run": "r²SCAN single point (40 atoms, 32 k-points, spin-polarised, light settings): 46 s on 16 vCPUs (Intel Xeon)"}, {"method": "r²SCAN+D3", "program": "dft", "values": {"volume": 11.07, "a": 5.588, "b": 7.563, "c": 5.241}, "minus_measured": {"volume": -0.24, "a": -0.008, "b": -0.066, "c": -0.06}, "volume_above_measured_percent": -2.1, "magnetic_order": "antiferromagnetic", "vCPU_hours": 2.2, "longest_run": "r²SCAN+D3 single point (40 atoms, 32 k-points, spin-polarised, light settings): 40 s on 16 vCPUs (Intel Xeon)"}, {"method": "r²SCAN+D4", "program": "dft", "values": {"volume": 11.09, "a": 5.589, "b": 7.57, "c": 5.244}, "minus_measured": {"volume": -0.22, "a": -0.007, "b": -0.059, "c": -0.057}, "volume_above_measured_percent": -1.9, "magnetic_order": "antiferromagnetic", "vCPU_hours": 2.4, "longest_run": "r²SCAN+D4 single point (40 atoms, 32 k-points, spin-polarised, light settings): 62 s on 16 vCPUs (Intel Xeon)"}, {"method": "r²SCAN+rVV10", "program": "dft", "values": {"volume": 11.06, "a": 5.588, "b": 7.559, "c": 5.238}, "minus_measured": {"volume": -0.25, "a": -0.008, "b": -0.07, "c": -0.063}, "volume_above_measured_percent": -2.2, "magnetic_order": "antiferromagnetic", "vCPU_hours": 2.0, "longest_run": "r²SCAN+rVV10 single point (40 atoms, 36 k-points, spin-polarised, light settings): 36 s on 16 vCPUs (Intel Xeon)"}], "functionals with a Hubbard U": [{"method": "PBE+U", "program": "dft", "values": {"volume": 11.57, "a": 5.648, "b": 7.704, "c": 5.318}, "minus_measured": {"volume": 0.26, "a": 0.052, "b": 0.075, "c": 0.017}, "volume_above_measured_percent": 2.3, "magnetic_order": "antiferromagnetic", "vCPU_hours": 2.6, "longest_run": "PBE+U relaxation (20 atoms, 36 k-points, spin-polarised, 13 steps): 9.8 min on 4 vCPUs (Intel Xeon)"}, {"method": "r²SCAN+U", "program": "dft", "values": {"volume": 11.24, "a": 5.599, "b": 7.617, "c": 5.272}, "minus_measured": {"volume": -0.07, "a": 0.003, "b": -0.012, "c": -0.029}, "volume_above_measured_percent": -0.6, "magnetic_order": "antiferromagnetic", "vCPU_hours": 1.7, "longest_run": "r²SCAN+U single point (40 atoms, 18 k-points, spin-polarised, light settings): 60 s on 4 vCPUs (Intel Xeon)"}], "hybrid functionals": [{"method": "B3LYP", "program": "dft", "values": {"volume": 11.51, "a": 5.633, "b": 7.683, "c": 5.318}, "minus_measured": {"volume": 0.2, "a": 0.037, "b": 0.054, "c": 0.017}, "volume_above_measured_percent": 1.7, "magnetic_order": "antiferromagnetic", "vCPU_hours": 11, "longest_run": "B3LYP relaxation (20 atoms, 24 k-points, spin-polarised, 7 steps): 9.6 min on 16 vCPUs (AMD EPYC)"}, {"method": "HSE06", "program": "dft", "values": {"volume": 11.18, "a": 5.582, "b": 7.606, "c": 5.268}, "minus_measured": {"volume": -0.13, "a": -0.014, "b": -0.023, "c": -0.033}, "volume_above_measured_percent": -1.2, "magnetic_order": "antiferromagnetic", "vCPU_hours": 11, "longest_run": "HSE06 relaxation (20 atoms, 24 k-points, spin-polarised, 5 steps): 12 min on 16 vCPUs (Intel Xeon)"}, {"method": "HSE06+D3", "program": "dft", "values": {"volume": 10.95, "a": 5.552, "b": 7.541, "c": 5.229}, "minus_measured": {"volume": -0.36, "a": -0.044, "b": -0.088, "c": -0.072}, "volume_above_measured_percent": -3.2, "magnetic_order": "antiferromagnetic", "vCPU_hours": 10, "longest_run": "HSE06+D3 relaxation (20 atoms, 24 k-points, spin-polarised, 6 steps): 9.6 min on 16 vCPUs (Intel Xeon)"}, {"method": "HSEsol", "program": "dft", "values": {"volume": 10.9, "a": 5.544, "b": 7.531, "c": 5.222}, "minus_measured": {"volume": -0.41, "a": -0.052, "b": -0.098, "c": -0.079}, "volume_above_measured_percent": -3.6, "magnetic_order": "antiferromagnetic", "vCPU_hours": 9.7, "longest_run": "HSEsol relaxation (20 atoms, 24 k-points, spin-polarised, 5 steps): 8.6 min on 16 vCPUs (AMD EPYC)"}, {"method": "PBE0", "program": "dft", "values": {"volume": 11.18, "a": 5.583, "b": 7.603, "c": 5.269}, "minus_measured": {"volume": -0.13, "a": -0.013, "b": -0.026, "c": -0.032}, "volume_above_measured_percent": -1.2, "magnetic_order": "antiferromagnetic", "vCPU_hours": 11, "longest_run": "PBE0 relaxation (20 atoms, 24 k-points, spin-polarised, 5 steps): 9.0 min on 16 vCPUs (AMD EPYC)"}, {"method": "r²SCAN0", "program": "dft", "values": {"volume": 11.05, "a": 5.559, "b": 7.571, "c": 5.25}, "minus_measured": {"volume": -0.26, "a": -0.037, "b": -0.058, "c": -0.051}, "volume_above_measured_percent": -2.4, "magnetic_order": "antiferromagnetic", "vCPU_hours": 11, "longest_run": "r²SCAN0 relaxation (20 atoms, 24 k-points, spin-polarised, 5 steps): 12 min on 16 vCPUs (Intel Xeon)"}, {"method": "r²SCANh", "program": "dft", "values": {"volume": 11.12, "a": 5.583, "b": 7.58, "c": 5.254}, "minus_measured": {"volume": -0.19, "a": -0.013, "b": -0.049, "c": -0.047}, "volume_above_measured_percent": -1.7, "magnetic_order": "antiferromagnetic", "vCPU_hours": 8.6, "longest_run": "r²SCANh relaxation (20 atoms, 24 k-points, spin-polarised, 4 steps): 5.3 min on 16 vCPUs (AMD EPYC)"}]}}